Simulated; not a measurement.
{"formula": "SbI3", "space_group": "R-3", "property": "cell", "units": {"volume": "Å³ per atom", "a": "Å", "c": "Å"}, "notes": ["The measured volume is a single paper's, mostly at room temperature, and other papers' can differ from it by 1 or 2%.", "A calculated cell leaves out zero-point and thermal expansion, unless its method names them.", "The starting structure is a measured one from the Crystallography Open Database, with 8 atoms in the primitive cell.", "A method without structure_from relaxed the crystal itself. Its time sums all of its runs on this crystal, with any search of magnetic orders. A method with structure_from starts from that ground state, whose runs its time leaves out, and so does one with relaxed_again_from, which then relaxes the crystal by its own method. Runs on elements and free atoms, which many crystals share, are mostly left out too. Machines differ, so like runs' times can differ severalfold. K-points are counted before symmetry."], "caution": "Some of these results are doubtful; see the notes after them.", "measured": [{"quantity": "volume", "value": 42.2, "conditions": "at an unlisted temperature", "source": "Zeitschrift für Kristallographie 123, 67, 1966; COD 8104286"}, {"quantity": "a", "value": 7.48, "conditions": "at an unlisted temperature", "source": "Zeitschrift für Kristallographie 123, 67, 1966; COD 8104286"}, {"quantity": "c", "value": 20.9, "conditions": "at an unlisted temperature", "source": "Zeitschrift für Kristallographie 123, 67, 1966; COD 8104286"}], "calculated": {"learned potentials": [{"method": "PET-MAD (a learned potential that was trained on r²SCAN), at its own relaxed structure and not DFT's", "program": "UPET 0.3.1; MACE 0.3.16; ASE 3.30", "calculation": "a look by learned potentials", "notes": ["If its parts are held together only weakly, the volume can be far off, since the energy then changes little with the gaps between them and no potential has dispersion."], "values": {"volume": 43.1}, "minus_measured": {"volume": 0.9}, "vCPU_hours": 0.45, "longest_run": "The learned potentials MACE-MPA-0, PET-MAD, PET-OMat and PET-OMATPES, relaxation in each (16 atoms): 90 s on 4 vCPUs (AMD EPYC)"}], "the local density approximation": [{"method": "LDA", "program": "our DFT code", "values": {"volume": 38.05, "a": 7.283, "c": 19.881}, "minus_measured": {"volume": -4.15, "a": -0.197, "c": -1.019}, "volume_above_measured_percent": -9.8, "vCPU_hours": 0.2, "longest_run": "Our DFT code, LDA relaxation (8 atoms, 3×3×3 k-mesh, 11 steps): 50 s on 4 vCPUs (Intel Xeon)"}], "GGAs": [{"method": "AM05", "program": "VASP 6.6.1", "caution": "Some of these results are doubtful; see the notes after them.", "values": {"volume": 76.18}, "minus_measured": {"volume": 33.98}, "volume_above_measured_percent": 80.5}, {"method": "BLYP", "program": "our DFT code", "caution": "Some of these results are doubtful; see the notes after them.", "values": {"volume": 92.82}, "minus_measured": {"volume": 50.62}, "volume_above_measured_percent": 120.0, "vCPU_hours": 1.1, "longest_run": "Our DFT code, BLYP relaxation, unconverged (8 atoms, 3×3×3 k-mesh, 30 steps): 3.5 min on 4 vCPUs (Intel Xeon)"}, {"method": "PBE", "program": "VASP 6.6.1", "values": {"volume": 49.32, "a": 7.674, "c": 23.209}, "minus_measured": {"volume": 7.12, "a": 0.194, "c": 2.309}, "volume_above_measured_percent": 16.9}, {"method": "PBE", "program": "our DFT code", "values": {"volume": 49.27, "a": 7.675, "c": 23.178}, "minus_measured": {"volume": 7.07, "a": 0.195, "c": 2.278}, "volume_above_measured_percent": 16.8, "vCPU_hours": 0.23, "longest_run": "Our DFT code, PBE relaxation (8 atoms, 3×3×3 k-mesh, 16 steps): 56 s on 4 vCPUs (AMD EPYC)"}, {"method": "PBEsol", "program": "our DFT code", "values": {"volume": 41.09, "a": 7.425, "c": 20.655}, "minus_measured": {"volume": -1.11, "a": -0.055, "c": -0.245}, "volume_above_measured_percent": -2.6, "vCPU_hours": 0.15, "longest_run": "Our DFT code, PBEsol relaxation (8 atoms, 3×3×3 k-mesh, 9 steps): 30 s on 4 vCPUs (AMD EPYC)"}, {"method": "PBEsol", "program": "VASP 6.6.1", "values": {"volume": 41.2, "a": 7.429, "c": 20.685}, "minus_measured": {"volume": -1.0, "a": -0.051, "c": -0.215}, "volume_above_measured_percent": -2.4}, {"method": "revPBE", "program": "our DFT code", "caution": "Some of these results are doubtful; see the notes after them.", "values": {"volume": 65.71, "a": 7.979, "c": 28.602}, "minus_measured": {"volume": 23.51, "a": 0.499, "c": 7.702}, "volume_above_measured_percent": 55.7, "vCPU_hours": 0.5, "longest_run": "Our DFT code, revPBE relaxation (8 atoms, 3×3×3 k-mesh, 29 steps): 2.2 min on 4 vCPUs (AMD EPYC)"}, {"method": "RPBE", "program": "our DFT code", "caution": "Some of these results are doubtful; see the notes after them.", "values": {"volume": 77.25, "a": 8.827, "c": 27.472}, "minus_measured": {"volume": 35.05, "a": 1.347, "c": 6.572}, "volume_above_measured_percent": 83.1, "vCPU_hours": 0.57, "longest_run": "Our DFT code, RPBE relaxation, unconverged (8 atoms, 3×3×3 k-mesh, 30 steps): 3.3 min on 4 vCPUs (Intel Xeon)"}], "GGAs with dispersion forces": [{"method": "BEEF-vdW", "program": "VASP 6.6.1", "values": {"volume": 48.88, "a": 7.779, "c": 22.387}, "minus_measured": {"volume": 6.68, "a": 0.299, "c": 1.487}, "volume_above_measured_percent": 15.8}, {"method": "optB86b-vdW", "program": "VASP 6.6.1", "values": {"volume": 40.94, "a": 7.421, "c": 20.601}, "minus_measured": {"volume": -1.26, "a": -0.059, "c": -0.299}, "volume_above_measured_percent": -3.0}, {"method": "optB88-vdW", "program": "VASP 6.6.1", "values": {"volume": 41.79, "a": 7.479, "c": 20.706}, "minus_measured": {"volume": -0.41, "a": -0.001, "c": -0.194}, "volume_above_measured_percent": -1.0}, {"method": "PBE+D3", "program": "our DFT code", "values": {"volume": 40.4, "a": 7.393, "c": 20.484}, "minus_measured": {"volume": -1.8, "a": -0.087, "c": -0.416}, "volume_above_measured_percent": -4.3, "vCPU_hours": 0.21, "longest_run": "Our DFT code, PBE+D3 relaxation (8 atoms, 5×5×5 k-mesh, 4 steps): 46 s on 4 vCPUs (Intel Xeon)"}, {"method": "rev-vdW-DF2", "program": "VASP 6.6.1", "values": {"volume": 41.12, "a": 7.437, "c": 20.607}, "minus_measured": {"volume": -1.08, "a": -0.043, "c": -0.293}, "volume_above_measured_percent": -2.5}, {"method": "revPBE+D3", "program": "our DFT code", "values": {"volume": 39.26, "a": 7.323, "c": 20.288}, "minus_measured": {"volume": -2.94, "a": -0.157, "c": -0.612}, "volume_above_measured_percent": -7.0, "vCPU_hours": 0.24, "longest_run": "Our DFT code, revPBE+D3 relaxation (8 atoms, 3×3×3 k-mesh, 10 steps): 50 s on 4 vCPUs (Intel Xeon)"}, {"method": "rVV10", "program": "VASP 6.6.1", "values": {"volume": 41.78, "a": 7.509, "c": 20.536}, "minus_measured": {"volume": -0.42, "a": 0.029, "c": -0.364}, "volume_above_measured_percent": -1.0}, {"method": "vdW-DF-cx", "program": "VASP 6.6.1", "values": {"volume": 40.3, "a": 7.38, "c": 20.507}, "minus_measured": {"volume": -1.9, "a": -0.1, "c": -0.393}, "volume_above_measured_percent": -4.5}, {"method": "vdW-DF2", "program": "VASP 6.6.1", "values": {"volume": 46.98, "a": 7.788, "c": 21.465}, "minus_measured": {"volume": 4.78, "a": 0.308, "c": 0.565}, "volume_above_measured_percent": 11.3}, {"method": "vdW-DF3-opt2", "program": "VASP 6.6.1", "values": {"volume": 40.48, "a": 7.406, "c": 20.457}, "minus_measured": {"volume": -1.72, "a": -0.074, "c": -0.443}, "volume_above_measured_percent": -4.1}], "meta-GGAs": [{"method": "LAK", "program": "VASP 6.6.1", "values": {"volume": 47.29, "a": 7.697, "c": 22.121}, "minus_measured": {"volume": 5.09, "a": 0.217, "c": 1.221}, "volume_above_measured_percent": 12.1}, {"method": "MS2", "program": "VASP 6.6.1", "values": {"volume": 44.52, "a": 7.541, "c": 21.697}, "minus_measured": {"volume": 2.32, "a": 0.061, "c": 0.797}, "volume_above_measured_percent": 5.5}, {"method": "OFR2", "program": "VASP 6.6.1", "values": {"volume": 41.27, "a": 7.417, "c": 20.79}, "minus_measured": {"volume": -0.93, "a": -0.063, "c": -0.11}, "volume_above_measured_percent": -2.2}, {"method": "revTPSS", "program": "VASP 6.6.1", "caution": "Some of these results are doubtful; see the notes after them.", "values": {"volume": 54.01, "a": 7.577, "c": 26.068}, "minus_measured": {"volume": 11.81, "a": 0.097, "c": 5.168}, "volume_above_measured_percent": 28.0}, {"method": "r²SCAN", "program": "our DFT code", "values": {"volume": 44.35, "a": 7.563, "c": 21.487}, "minus_measured": {"volume": 2.15, "a": 0.083, "c": 0.587}, "volume_above_measured_percent": 5.1, "vCPU_hours": 0.39, "longest_run": "Our DFT code, r²SCAN relaxation (8 atoms, 3×3×3 k-mesh, 13 steps): 78 s on 4 vCPUs (AMD EPYC)"}, {"method": "r²SCAN", "program": "VASP 6.6.1", "values": {"volume": 44.39, "a": 7.564, "c": 21.5}, "minus_measured": {"volume": 2.19, "a": 0.084, "c": 0.6}, "volume_above_measured_percent": 5.2}, {"method": "r²SCAN", "program": "ABINIT 10.8.3", "values": {"volume": 44.29, "a": 7.559, "c": 21.48}, "minus_measured": {"volume": 2.09, "a": 0.079, "c": 0.58}, "volume_above_measured_percent": 5.0}, {"method": "r²SCAN+D3", "program": "our DFT code", "values": {"volume": 41.72, "a": 7.452, "c": 20.821}, "minus_measured": {"volume": -0.48, "a": -0.028, "c": -0.079}, "volume_above_measured_percent": -1.1, "vCPU_hours": 0.26, "longest_run": "Our DFT code, r²SCAN+D3 relaxation (8 atoms, 3×3×3 k-mesh, 8 steps): 44 s on 4 vCPUs (AMD EPYC)"}, {"method": "r²SCAN+D4", "program": "our DFT code", "values": {"volume": 42.25, "a": 7.476, "c": 20.947}, "minus_measured": {"volume": 0.05, "a": -0.004, "c": 0.047}, "volume_above_measured_percent": 0.1, "vCPU_hours": 0.29, "longest_run": "Our DFT code, r²SCAN+D4 relaxation (8 atoms, 3×3×3 k-mesh, 8 steps): 46 s on 4 vCPUs (AMD EPYC)"}, {"method": "r²SCAN+rVV10", "program": "our DFT code", "values": {"volume": 41.16, "a": 7.423, "c": 20.701}, "minus_measured": {"volume": -1.04, "a": -0.057, "c": -0.199}, "volume_above_measured_percent": -2.5, "vCPU_hours": 0.75, "longest_run": "Our DFT code, r²SCAN+rVV10 relaxation (8 atoms, 3×3×3 k-mesh, 9 steps): 2.7 min on 4 vCPUs (AMD EPYC)"}, {"method": "r²SCAN-L", "program": "VASP 6.6.1", "values": {"volume": 44.95, "a": 7.606, "c": 21.532}, "minus_measured": {"volume": 2.75, "a": 0.126, "c": 0.632}, "volume_above_measured_percent": 6.5}, {"method": "SCAN", "program": "VASP 6.6.1", "values": {"volume": 43.36, "a": 7.52, "c": 21.25}, "minus_measured": {"volume": 1.16, "a": 0.04, "c": 0.35}, "volume_above_measured_percent": 2.8}], "hybrid functionals": [{"method": "B3LYP", "program": "our DFT code", "caution": "Some of these results are doubtful; see the notes after them.", "values": {"volume": 85.92}, "minus_measured": {"volume": 43.72}, "volume_above_measured_percent": 103.6, "vCPU_hours": 13, "longest_run": "Our DFT code, B3LYP relaxation (8 atoms, 16 k-points, 24 steps): 30 min on 16 vCPUs (AMD EPYC)"}, {"method": "HSE06", "program": "our DFT code", "values": {"volume": 49.26, "a": 7.777, "c": 22.568}, "minus_measured": {"volume": 7.06, "a": 0.297, "c": 1.668}, "volume_above_measured_percent": 16.7, "vCPU_hours": 2.2, "longest_run": "Our DFT code, HSE06 relaxation (8 atoms, 16 k-points, 13 steps): 4.4 min on 16 vCPUs (AMD EPYC)"}, {"method": "HSE06", "program": "VASP 6.6.1", "values": {"volume": 50.75, "a": 7.828, "c": 22.953}, "minus_measured": {"volume": 8.55, "a": 0.348, "c": 2.053}, "volume_above_measured_percent": 20.3}, {"method": "HSE06+D3", "program": "our DFT code", "values": {"volume": 38.67, "a": 7.286, "c": 20.183}, "minus_measured": {"volume": -3.53, "a": -0.194, "c": -0.717}, "volume_above_measured_percent": -8.4, "vCPU_hours": 1.5, "longest_run": "Our DFT code, r²SCAN+rVV10 relaxation (8 atoms, 3×3×3 k-mesh, 9 steps): 2.7 min on 4 vCPUs (AMD EPYC)"}, {"method": "HSEsol", "program": "our DFT code", "values": {"volume": 41.68, "a": 7.436, "c": 20.888}, "minus_measured": {"volume": -0.52, "a": -0.044, "c": -0.012}, "volume_above_measured_percent": -1.2, "vCPU_hours": 1.5, "longest_run": "Our DFT code, HSEsol relaxation (8 atoms, 16 k-points, 7 steps): 3.2 min on 16 vCPUs (Intel Xeon)"}, {"method": "PBE0", "program": "our DFT code", "values": {"volume": 50.36, "a": 7.833, "c": 22.743}, "minus_measured": {"volume": 8.16, "a": 0.353, "c": 1.843}, "volume_above_measured_percent": 19.3, "vCPU_hours": 2.4, "longest_run": "Our DFT code, PBE0 relaxation (8 atoms, 16 k-points, 11 steps): 6.4 min on 16 vCPUs (AMD EPYC)"}, {"method": "r²SCAN0", "program": "our DFT code", "values": {"volume": 47.05, "a": 7.726, "c": 21.847}, "minus_measured": {"volume": 4.85, "a": 0.246, "c": 0.947}, "volume_above_measured_percent": 11.5, "vCPU_hours": 2.5, "longest_run": "Our DFT code, r²SCAN0 relaxation (8 atoms, 16 k-points, 13 steps): 7.2 min on 16 vCPUs (Intel Xeon)"}, {"method": "r²SCANh", "program": "our DFT code", "values": {"volume": 45.16, "a": 7.618, "c": 21.565}, "minus_measured": {"volume": 2.96, "a": 0.138, "c": 0.665}, "volume_above_measured_percent": 7.0, "vCPU_hours": 1.6, "longest_run": "Our DFT code, r²SCANh relaxation (8 atoms, 16 k-points, 9 steps): 3.1 min on 16 vCPUs (AMD EPYC)"}]}, "notes_on_the_results": {"notes_on_several_methods": [{"methods": ["AM05", "BLYP", "revPBE", "RPBE", "revTPSS", "B3LYP"], "note": "Its relaxation moved far from the starting structure, so its bonding may differ from the real crystal's."}, {"methods": ["AM05", "BLYP", "revPBE", "RPBE", "revTPSS", "B3LYP", "HSE06 in VASP 6.6.1"], "note": "Its layers, chains or molecules are all but unbound in this functional, so its volume probably depends on where the relaxation stopped."}]}}